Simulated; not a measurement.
{"formula": "RbBr", "space_group": "Fm-3m", "property": "formation and cohesive energy", "units": {"formation energy": "eV per atom", "cohesive energy": "eV per atom"}, "notes": ["A measured enthalpy of formation is usually for about 298 K, and from the elements in their standard states. It includes zero-point motion and the heat that the compound and its elements take up from 0 K, which a calculated formation energy leaves out.", "The starting structure is a measured one from the Crystallography Open Database, with 2 atoms in the primitive cell.", "A method without structure_from relaxed the crystal itself. Its time sums all of its runs on this crystal, with any search of magnetic orders. A method with structure_from starts from that ground state, whose runs its time leaves out, and so does one with relaxed_again_from, which then relaxes the crystal by its own method. Runs on elements and free atoms, which many crystals share, are mostly left out too. Machines differ, so like runs' times can differ severalfold. K-points are counted before symmetry."], "measured": [{"quantity": "enthalpy of formation", "value": -2.027, "conditions": "at 298 K, taken here to be of the form with space group Fm-3m", "source": "quoted by Brewer, UCRL-9952, 1961", "remark": "Measured enthalpies take bromine as liquid, and the calculation as solid."}, {"quantity": "cohesive energy", "value": 3.03, "conditions": "as an enthalpy, which we made from the first enthalpy of formation above and the elements' measured enthalpies of atomisation at 298 K", "source": "for the elements, Cox et al., CODATA Key Values for Thermodynamics, 1989", "remark": "Vibrations, and the free atoms' spin–orbit coupling, usually put such a value below the cohesive energy that is calculated without them, most of all with light or with heavy elements."}], "calculated": {"learned potentials": [{"method": "MACE-MPA-0 (a learned potential that was trained on PBE), at its own relaxed structure and not DFT's", "program": "UPET 0.3.1; MACE 0.3.16; ASE 3.30", "values": {"formation energy": -1.766}, "minus_measured": {"formation energy": 0.261}, "vCPU_hours": 0.18, "longest_run": "The learned potentials MACE-MPA-0, PET-MAD, PET-OMat and PET-OMATPES, relaxation in each (11 atoms): 29 s on 4 vCPUs (Intel Xeon)", "time_is_shared_with": ["PET-MAD", "PET-OMATPES", "PET-OMat"]}, {"method": "PET-MAD (a learned potential that was trained on r²SCAN), at its own relaxed structure and not DFT's", "program": "UPET 0.3.1; MACE 0.3.16; ASE 3.30", "values": {"formation energy": -2.005}, "minus_measured": {"formation energy": 0.022}, "vCPU_hours": 0.18, "longest_run": "The learned potentials MACE-MPA-0, PET-MAD, PET-OMat and PET-OMATPES, relaxation in each (11 atoms): 29 s on 4 vCPUs (Intel Xeon)", "time_is_shared_with": ["PET-OMATPES", "PET-OMat", "MACE-MPA-0"]}, {"method": "PET-OMat (a learned potential that was trained on PBE), at its own relaxed structure and not DFT's", "program": "UPET 0.3.1; MACE 0.3.16; ASE 3.30", "values": {"formation energy": -1.771}, "minus_measured": {"formation energy": 0.256}, "vCPU_hours": 0.18, "longest_run": "The learned potentials MACE-MPA-0, PET-MAD, PET-OMat and PET-OMATPES, relaxation in each (11 atoms): 29 s on 4 vCPUs (Intel Xeon)", "time_is_shared_with": ["PET-MAD", "PET-OMATPES", "MACE-MPA-0"]}, {"method": "PET-OMATPES (a learned potential that was trained on r²SCAN), at its own relaxed structure and not DFT's", "program": "UPET 0.3.1; MACE 0.3.16; ASE 3.30", "values": {"formation energy": -2.046}, "minus_measured": {"formation energy": -0.019}, "vCPU_hours": 0.18, "longest_run": "The learned potentials MACE-MPA-0, PET-MAD, PET-OMat and PET-OMATPES, relaxation in each (11 atoms): 29 s on 4 vCPUs (Intel Xeon)", "time_is_shared_with": ["PET-MAD", "PET-OMat", "MACE-MPA-0"]}], "the local density approximation": [{"method": "LDA", "program": "our DFT code", "notes": ["Its PAW files were made for PBE, and in tests two programs' LDA formation energies typically differed by 0.01 eV per atom, and by 0.02 in oxides."], "values": {"formation energy": -1.764}, "minus_measured": {"formation energy": 0.263}, "vCPU_hours": 0.0089, "longest_run": "Our DFT code, LDA relaxation (2 atoms, 5×5×5 k-mesh, 6 steps): 3 s on 4 vCPUs (Intel Xeon)"}], "GGAs": [{"method": "AM05", "program": "VASP 6.6.1", "values": {"formation energy": -1.729}, "minus_measured": {"formation energy": 0.298}}, {"method": "BLYP", "program": "our DFT code", "values": {"formation energy": -1.857}, "minus_measured": {"formation energy": 0.17}, "vCPU_hours": 0.011, "longest_run": "Our DFT code, BLYP relaxation (2 atoms, 5×5×5 k-mesh, 7 steps): 3 s on 4 vCPUs (Intel Xeon)"}, {"method": "PBE", "program": "VASP 6.6.1", "values": {"formation energy": -1.768}, "minus_measured": {"formation energy": 0.259}}, {"method": "PBE", "program": "our DFT code", "values": {"formation energy": -1.77}, "minus_measured": {"formation energy": 0.257}, "vCPU_hours": 0.011, "longest_run": "Our DFT code, PBE relaxation (2 atoms, 5×5×5 k-mesh, 5 steps): 4 s on 4 vCPUs (Intel Xeon)"}, {"method": "PBEsol", "program": "our DFT code", "values": {"formation energy": -1.743}, "minus_measured": {"formation energy": 0.284}, "vCPU_hours": 0.0078, "longest_run": "Our DFT code, PBEsol relaxation (2 atoms, 5×5×5 k-mesh, 5 steps): 2 s on 4 vCPUs (Intel Xeon)"}, {"method": "PBEsol", "program": "VASP 6.6.1", "values": {"formation energy": -1.741}, "minus_measured": {"formation energy": 0.286}}, {"method": "revPBE", "program": "our DFT code", "values": {"formation energy": -1.764}, "minus_measured": {"formation energy": 0.263}, "vCPU_hours": 0.012, "longest_run": "Our DFT code, revPBE relaxation (2 atoms, 5×5×5 k-mesh, 6 steps): 3 s on 4 vCPUs (Intel Xeon)"}, {"method": "RPBE", "program": "our DFT code", "values": {"formation energy": -1.767}, "minus_measured": {"formation energy": 0.26}, "vCPU_hours": 0.016, "longest_run": "Our DFT code, RPBE relaxation (2 atoms, 5×5×5 k-mesh, 8 steps): 4 s on 4 vCPUs (Intel Xeon)"}], "GGAs with dispersion forces": [{"method": "BEEF-vdW", "program": "VASP 6.6.1", "values": {"formation energy": -1.851}, "minus_measured": {"formation energy": 0.176}}, {"method": "optB86b-vdW", "program": "VASP 6.6.1", "values": {"formation energy": -1.819}, "minus_measured": {"formation energy": 0.208}}, {"method": "optB88-vdW", "program": "VASP 6.6.1", "values": {"formation energy": -1.862}, "minus_measured": {"formation energy": 0.165}}, {"method": "PBE+D3", "program": "our DFT code", "values": {"formation energy": -1.802}, "minus_measured": {"formation energy": 0.225}, "vCPU_hours": 0.011, "longest_run": "Our DFT code, PBE+D3 relaxation (2 atoms, 5×5×5 k-mesh, 5 steps): 4 s on 4 vCPUs (Intel Xeon)"}, {"method": "rev-vdW-DF2", "program": "VASP 6.6.1", "values": {"formation energy": -1.804}, "minus_measured": {"formation energy": 0.223}}, {"method": "revPBE+D3", "program": "our DFT code", "values": {"formation energy": -1.818}, "minus_measured": {"formation energy": 0.209}, "vCPU_hours": 0.0089, "longest_run": "Our DFT code, revPBE+D3 relaxation (2 atoms, 5×5×5 k-mesh, 4 steps): 2 s on 4 vCPUs (Intel Xeon)"}, {"method": "rVV10", "program": "VASP 6.6.1", "values": {"formation energy": -1.791}, "minus_measured": {"formation energy": 0.236}}, {"method": "vdW-DF-cx", "program": "VASP 6.6.1", "values": {"formation energy": -1.8}, "minus_measured": {"formation energy": 0.227}}, {"method": "vdW-DF2", "program": "VASP 6.6.1", "values": {"formation energy": -1.899}, "minus_measured": {"formation energy": 0.128}}, {"method": "vdW-DF3-opt2", "program": "VASP 6.6.1", "values": {"formation energy": -1.798}, "minus_measured": {"formation energy": 0.229}}, {"method": "BEEF-vdW, with its ensemble's spread", "program": "VASP 6.6.1", "relaxed_again_from": "r²SCAN+rVV10", "uncertainty_of_the_calculation": {"formation energy": 0.14}, "values": {"formation energy": -1.851}, "minus_measured": {"formation energy": 0.176}}], "meta-GGAs": [{"method": "LAK", "program": "VASP 6.6.1", "values": {"formation energy": -1.989}, "minus_measured": {"formation energy": 0.038}}, {"method": "MS2", "program": "VASP 6.6.1", "values": {"formation energy": -1.843}, "minus_measured": {"formation energy": 0.184}}, {"method": "revTPSS", "program": "VASP 6.6.1", "notes": ["In our tests this functional took one or more elements, which it isn't run on, to energies that seem too low by over 0.1 eV per atom. A compound could do the same."], "values": {"formation energy": -1.834}, "minus_measured": {"formation energy": 0.193}}, {"method": "r²SCAN", "program": "our DFT code", "values": {"formation energy": -1.989, "cohesive energy": 3.03}, "minus_measured": {"formation energy": 0.038, "cohesive energy": 0.0}, "vCPU_hours": 0.0089, "longest_run": "Our DFT code, r²SCAN single point (2 atoms, 5×5×5 k-mesh, spin-polarised): 2 s on 4 vCPUs (Intel Xeon)"}, {"method": "r²SCAN", "program": "VASP 6.6.1", "values": {"formation energy": -1.99, "cohesive energy": 3.02}, "minus_measured": {"formation energy": 0.037, "cohesive energy": -0.01}}, {"method": "r²SCAN", "program": "ABINIT 10.8.3", "values": {"formation energy": -1.984}, "minus_measured": {"formation energy": 0.043}}, {"method": "r²SCAN+D3", "program": "our DFT code", "values": {"formation energy": -2.005}, "minus_measured": {"formation energy": 0.022}, "vCPU_hours": 0.014, "longest_run": "Our DFT code, r²SCAN+D3 relaxation (2 atoms, 5×5×5 k-mesh, 5 steps): 4 s on 4 vCPUs (Intel Xeon)"}, {"method": "r²SCAN+D4", "program": "our DFT code", "values": {"formation energy": -1.976}, "minus_measured": {"formation energy": 0.051}, "vCPU_hours": 0.017, "longest_run": "Our DFT code, r²SCAN+D4 relaxation (2 atoms, 5×5×5 k-mesh, 5 steps): 4 s on 4 vCPUs (Intel Xeon)"}, {"method": "r²SCAN+rVV10", "program": "our DFT code", "values": {"formation energy": -1.981, "cohesive energy": 3.14}, "minus_measured": {"formation energy": 0.046, "cohesive energy": 0.11}, "vCPU_hours": 0.026, "longest_run": "Our DFT code, r²SCAN+rVV10 relaxation (2 atoms, 5×5×5 k-mesh, 5 steps): 10 s on 4 vCPUs (Intel Xeon)"}], "hybrid functionals": [{"method": "B3LYP", "program": "our DFT code", "values": {"formation energy": -1.985}, "minus_measured": {"formation energy": 0.042}, "vCPU_hours": 0.069, "longest_run": "Our DFT code, B3LYP relaxation (2 atoms, 4×4×4 k-mesh, 5 steps): 10 s on 16 vCPUs (Intel Xeon)"}, {"method": "HSE06", "program": "our DFT code", "values": {"formation energy": -1.898}, "minus_measured": {"formation energy": 0.129}, "vCPU_hours": 0.057, "longest_run": "Our DFT code, HSE06 relaxation (2 atoms, 4×4×4 k-mesh, 4 steps): 8 s on 16 vCPUs (Intel Xeon)"}, {"method": "HSE06", "program": "VASP 6.6.1", "values": {"formation energy": -1.897}, "minus_measured": {"formation energy": 0.13}}, {"method": "HSE06+D3", "program": "our DFT code", "values": {"formation energy": -1.97}, "minus_measured": {"formation energy": 0.057}, "vCPU_hours": 0.11, "longest_run": "Our DFT code, HSE06 single point (2 atoms, 4×4×4 k-mesh): 11 s on 16 vCPUs (Intel Xeon)"}, {"method": "HSEsol", "program": "our DFT code", "values": {"formation energy": -1.893}, "minus_measured": {"formation energy": 0.134}, "vCPU_hours": 0.21, "longest_run": "Our DFT code, HSEsol relaxation (2 atoms, 4×4×4 k-mesh, 4 steps): 41 s on 16 vCPUs (Intel Xeon)"}, {"method": "PBE0", "program": "our DFT code", "values": {"formation energy": -1.914}, "minus_measured": {"formation energy": 0.113}, "vCPU_hours": 0.058, "longest_run": "Our DFT code, PBE0 relaxation (2 atoms, 4×4×4 k-mesh, 4 steps): 7 s on 16 vCPUs (Intel Xeon)"}, {"method": "r²SCAN0", "program": "our DFT code", "values": {"formation energy": -2.05}, "minus_measured": {"formation energy": -0.023}, "vCPU_hours": 0.21, "longest_run": "Our DFT code, r²SCAN0 relaxation (2 atoms, 4×4×4 k-mesh, 4 steps): 43 s on 16 vCPUs (Intel Xeon)"}, {"method": "r²SCANh", "program": "our DFT code", "values": {"formation energy": -2.017}, "minus_measured": {"formation energy": 0.01}, "vCPU_hours": 0.16, "longest_run": "Our DFT code, r²SCANh relaxation (2 atoms, 4×4×4 k-mesh, 3 steps): 31 s on 16 vCPUs (Intel Xeon)"}], "the RPA": [{"method": "RPA", "program": "VASP 6.6.1", "structure_from": "r²SCAN+rVV10", "uncertainty_of_the_calculation": {"formation energy": 0.03}, "notes": ["The RPA's orbitals, r²SCAN's and not PBEsol's, were chosen here partly because they matched measured energies and volumes slightly better, in tests that may have included this crystal."], "values": {"formation energy": -2.03}, "minus_measured": {"formation energy": 0.0}}], "quantum Monte Carlo and coupled clusters": [{"method": "AFQMC", "program": "Our DFT code; VASP 6.6.1", "structure_from": "r²SCAN+rVV10", "uncertainty_of_the_calculation": {"cohesive energy": 0.06}, "notes": ["Our DFT code calculated the energy by auxiliary-field quantum Monte Carlo (AFQMC) for the structure that r²SCAN+rVV10 relaxed, in a supercell of 8 atoms at one k-point, with a basis made from PBEsol's orbitals. VASP carried it to the infinite crystal by the random-phase approximation (RPA) on Hartree–Fock orbitals."], "values": {"cohesive energy": 3.14}, "minus_measured": {"cohesive energy": 0.11}}, {"method": "diffusion Monte Carlo", "program": "QMCPACK 4.4.0; Quantum ESPRESSO 7.5", "structure_from": "r²SCAN+rVV10", "uncertainty_of_the_calculation": {"cohesive energy": 0.08}, "notes": ["Spin–orbit coupling, which is left out, lowers the free atoms by about 0.08 eV per atom, by measured or calculated levels, so the cohesive energy of RbBr is too high by up to about that much, here and in a functional alike."], "values": {"cohesive energy": 3.15}, "minus_measured": {"cohesive energy": 0.12}}]}, "without_a_value": [{"methods": ["SCAN in VASP"], "why": "Our set-up doesn't run it."}, {"methods": ["r²SCAN-L in VASP"], "why": "Our set-up doesn't run it."}, {"methods": ["OFR2 in VASP"], "why": "Our set-up doesn't run it."}]}